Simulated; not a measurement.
{"formula": "V2O3", "space_group": "R-3c", "property": "thermal expansion", "units": {"linear thermal expansion along c": "10⁻⁶/K", "linear thermal expansion in the basal plane": "10⁻⁶/K", "linear thermal expansion": "10⁻⁶/K"}, "notes": ["The starting structure is a measured one from the Crystallography Open Database, with 10 atoms in the primitive cell.", "The ground states with a U are in r²SCAN+U (U = 1 eV on V).", "Each ground state has the lowest of a few collinear magnetic orders, which needn't be the real crystal's.", "A method without structure_from relaxed the crystal itself. Its time sums all of its runs on this crystal, with any search of magnetic orders. A method with structure_from starts from that ground state, whose runs its time leaves out, and so does one with relaxed_again_from, which then relaxes the crystal by its own method. Runs on elements and free atoms, which many crystals share, are mostly left out too. Machines differ, so like runs' times can differ severalfold. K-points are counted before symmetry."], "measured": [{"quantity": "linear thermal expansion along c", "value": -8.6, "conditions": "along c, at room temperature", "source": "quoted by Guzman-Brambila et al., arXiv:2609.11419, 2026"}, {"quantity": "linear thermal expansion in the basal plane", "value": 20, "conditions": "in the basal plane, at room temperature", "source": "quoted by Guzman-Brambila et al., arXiv:2609.11419, 2026"}], "calculated": {"learned potentials": [{"method": "PET-OMat, quasi-harmonic to first order, on a structure that the potential relaxed and DFT didn't, at 300 K", "program": "the learned potential PET-OMat", "relaxed_again_from": "r²SCAN+U", "calculation": "quasi-harmonic phonons in a learned potential", "qualified_as": {"linear thermal expansion": "a mean over directions"}, "notes": ["This first-order formula was chosen here over the full quasi-harmonic one because it matched measured expansions better, and this crystal may have been among those compared."], "values": {"linear thermal expansion": 9.73}, "vCPU_hours": 0.089, "longest_run": "The learned potential PET-OMat, relaxation, and quasi-harmonic phonons in supercells (10-atom unit cell): 65 s on 4 vCPUs (AMD EPYC)", "notes_on_the_results": {"notes": ["Its relaxed structure has space group C2/c.", "The axes are those of its cell in R-3c, with a = 5.15 and c = 14.02 Å. The values along them are very unsure: the length of our pulls alone can part two equivalent directions by 10 × 10⁻⁶/K, as it did when hcp Zr was treated as orthorhombic. It leaves out electrons, spins, defects, melting and other changes of phase, and any anharmonicity beyond the modes' shift with strain."]}}]}, "without_a_value": [{"methods": ["quasi-harmonic phonons (functional: r2SCAN, axes: True)"], "why": "It ran, and gave no value of this that we count. Its report says: The expansion isn't settled, since its modes vary too much over the zone: a set of wavevectors and a finer one give mean linear coefficients of 5.3 and 5.1 × 10⁻⁶/K, and differ by up to 2.6 in one direction."}, {"methods": ["quasi-harmonic phonons (functional: PBEsol, axes: True)"], "why": "It ran, and gave no value of this that we count. Its report says: The expansion isn't settled, since its modes vary too much over the zone: a set of wavevectors and a finer one give mean linear coefficients of 5.1 and 4.0 × 10⁻⁶/K, and differ by up to 3.9 in one direction."}, {"methods": ["quasi-harmonic phonons in a learned potential (potential: PET-MAD)"], "why": "Our set-up doesn't run it: PET-MAD learned from calculations without spin."}, {"methods": ["quasi-harmonic phonons in a learned potential (potential: PET-OMAD)"], "why": "Our set-up doesn't run it: PET-OMAD learned from calculations without spin."}]}